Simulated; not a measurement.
{"formula": "GaN", "space_group": "P6_3mc", "property": "slope of the gap with temperature", "units": {"slope of the gap with temperature": "meV/K"}, "notes": ["The starting structure is a calculated one from the Materials Project, with 4 atoms in the primitive cell.", "A method without structure_from relaxed the crystal itself. Its time sums all of its runs on this crystal, with any search of magnetic orders. A method with structure_from starts from that ground state, whose runs its time leaves out, and so does one with relaxed_again_from, which then relaxes the crystal by its own method. Runs on elements and free atoms, which many crystals share, are mostly left out too. Machines differ, so like runs' times can differ severalfold. K-points are counted before symmetry."], "measured": [{"quantity": "slope of the gap with temperature", "value": -0.42, "conditions": "at 295 K", "source": "quoted by Wu et al., Journal of Applied Physics, 2003"}], "calculated": {"with the shift by vibrations": [{"method": "r²SCAN's harmonic phonons, and in part a learned potential's expansion of a structure that it relaxed and DFT didn't", "program": "VASP 6.6.1; our DFT code; the learned potential PET-OMAD; the learned potential PET-MAD", "structure_from": "r²SCAN", "calculation": "the gap with temperature", "values": {"slope of the gap with temperature": -0.393}, "minus_measured": {"slope of the gap with temperature": 0.027}, "vCPU_hours": 7.7, "longest_run": "VASP, r²SCAN Allen–Heine–Cardona gap renormalisation with its ground state and finite-displacement supercells (72 atoms, 1 k-point, 28,512-point interpolated q-mesh of the 4-atom cell): 14 min on 32 vCPUs (AMD EPYC)"}]}}